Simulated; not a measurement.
{"formula": "MgBr2", "space_group": "P-3m1", "property": "cell", "units": {"volume": "Å³ per atom", "a": "Å", "c": "Å"}, "notes": ["The measured volume is a single paper's, mostly at room temperature, and other papers' can differ from it by 1 or 2%.", "A calculated cell leaves out zero-point and thermal expansion, unless its method names them.", "The starting structure is a calculated one from the Materials Project, with 3 atoms in the primitive cell.", "A method without structure_from relaxed the crystal itself. Its time sums all of its runs on this crystal, with any search of magnetic orders. A method with structure_from starts from that ground state, whose runs its time leaves out, and so does one with relaxed_again_from, which then relaxes the crystal by its own method. Runs on elements and free atoms, which many crystals share, are mostly left out too. Machines differ, so like runs' times can differ severalfold. K-points are counted before symmetry."], "caution": "Some of these results are doubtful; see the notes after them.", "measured": [{"quantity": "volume", "value": 26.23, "conditions": "at an unlisted temperature", "source": "Wyckoff, Crystal Structures, volume 1, 1963; COD 9009107"}, {"quantity": "a", "value": 3.81, "conditions": "at an unlisted temperature", "source": "Wyckoff, Crystal Structures, volume 1, 1963; COD 9009107"}, {"quantity": "c", "value": 6.26, "conditions": "at an unlisted temperature", "source": "Wyckoff, Crystal Structures, volume 1, 1963; COD 9009107"}], "calculated": {"learned potentials": [{"method": "MACE-MPA-0 (a learned potential that was trained on PBE), at its own relaxed structure and not DFT's", "program": "UPET 0.3.1; MACE 0.3.16; ASE 3.30", "calculation": "a look by learned potentials", "notes": ["If its parts are held together only weakly, the volume can be far off, since the energy then changes little with the gaps between them and no potential has dispersion."], "values": {"volume": 29.47}, "minus_measured": {"volume": 3.24}, "vCPU_hours": 0.28, "longest_run": "The learned potentials MACE-MPA-0, PET-MAD, PET-OMat and PET-OMATPES, relaxation in each (10 atoms): 52 s on 4 vCPUs (AMD EPYC)", "time_is_shared_with": ["PET-MAD", "PET-OMATPES"]}, {"method": "PET-MAD (a learned potential that was trained on r²SCAN), at its own relaxed structure and not DFT's", "program": "UPET 0.3.1; MACE 0.3.16; ASE 3.30", "calculation": "a look by learned potentials", "notes": ["If its parts are held together only weakly, the volume can be far off, since the energy then changes little with the gaps between them and no potential has dispersion."], "values": {"volume": 28.09}, "minus_measured": {"volume": 1.86}, "vCPU_hours": 0.28, "longest_run": "The learned potentials MACE-MPA-0, PET-MAD, PET-OMat and PET-OMATPES, relaxation in each (10 atoms): 52 s on 4 vCPUs (AMD EPYC)", "time_is_shared_with": ["PET-OMATPES", "MACE-MPA-0"]}, {"method": "PET-OMATPES (a learned potential that was trained on r²SCAN), at its own relaxed structure and not DFT's", "program": "UPET 0.3.1; MACE 0.3.16; ASE 3.30", "calculation": "a look by learned potentials", "notes": ["If its parts are held together only weakly, the volume can be far off, since the energy then changes little with the gaps between them and no potential has dispersion."], "values": {"volume": 27.76}, "minus_measured": {"volume": 1.53}, "vCPU_hours": 0.28, "longest_run": "The learned potentials MACE-MPA-0, PET-MAD, PET-OMat and PET-OMATPES, relaxation in each (10 atoms): 52 s on 4 vCPUs (AMD EPYC)", "time_is_shared_with": ["PET-MAD", "MACE-MPA-0"]}], "the local density approximation": [{"method": "LDA", "program": "our DFT code", "values": {"volume": 24.98, "a": 3.764, "c": 6.11}, "minus_measured": {"volume": -1.25, "a": -0.046, "c": -0.15}, "volume_above_measured_percent": -4.8, "vCPU_hours": 0.018, "longest_run": "Our DFT code, LDA relaxation (3 atoms, 144 k-points, 7 steps): 4 s on 4 vCPUs (AMD EPYC)"}], "GGAs": [{"method": "BLYP", "program": "our DFT code", "caution": "Some of these results are doubtful; see the notes after them.", "values": {"volume": 50.0}, "minus_measured": {"volume": 23.77}, "volume_above_measured_percent": 90.6, "vCPU_hours": 0.032, "longest_run": "Our DFT code, BLYP relaxation (3 atoms, 144 k-points, 30 steps): 14 s on 4 vCPUs (AMD EPYC)"}, {"method": "PBE", "program": "VASP 6.6.1", "values": {"volume": 31.42, "a": 3.882, "c": 7.22}, "minus_measured": {"volume": 5.19, "a": 0.072, "c": 0.96}, "volume_above_measured_percent": 19.8}, {"method": "PBE", "program": "our DFT code", "values": {"volume": 31.64, "a": 3.883, "c": 7.268}, "minus_measured": {"volume": 5.41, "a": 0.073, "c": 1.008}, "volume_above_measured_percent": 20.6, "vCPU_hours": 0.021, "longest_run": "Our DFT code, PBE relaxation (3 atoms, 144 k-points, 9 steps): 4 s on 4 vCPUs (AMD EPYC)"}, {"method": "PBEsol", "program": "our DFT code", "values": {"volume": 27.8, "a": 3.818, "c": 6.606}, "minus_measured": {"volume": 1.57, "a": 0.008, "c": 0.346}, "volume_above_measured_percent": 6.0, "vCPU_hours": 0.019, "longest_run": "Our DFT code, PBEsol relaxation (3 atoms, 576 k-points, 6 steps): 5 s on 4 vCPUs (AMD EPYC)"}, {"method": "PBEsol", "program": "VASP 6.6.1", "values": {"volume": 27.8, "a": 3.819, "c": 6.601}, "minus_measured": {"volume": 1.57, "a": 0.009, "c": 0.341}, "volume_above_measured_percent": 6.0}, {"method": "revPBE", "program": "our DFT code", "caution": "Some of these results are doubtful; see the notes after them.", "values": {"volume": 38.56, "a": 3.939, "c": 8.61}, "minus_measured": {"volume": 12.33, "a": 0.129, "c": 2.35}, "volume_above_measured_percent": 47.0, "vCPU_hours": 0.021, "longest_run": "Our DFT code, revPBE relaxation (3 atoms, 144 k-points, 13 steps): 6 s on 4 vCPUs (AMD EPYC)"}, {"method": "RPBE", "program": "our DFT code", "caution": "Some of these results are doubtful; see the notes after them.", "values": {"volume": 35.35, "a": 3.952, "c": 7.84}, "minus_measured": {"volume": 9.12, "a": 0.142, "c": 1.58}, "volume_above_measured_percent": 34.8, "vCPU_hours": 0.021, "longest_run": "Our DFT code, RPBE relaxation (3 atoms, 144 k-points, 10 steps): 5 s on 4 vCPUs (AMD EPYC)"}], "GGAs with dispersion forces": [{"method": "BEEF-vdW", "program": "VASP 6.6.1", "values": {"volume": 29.33, "a": 3.914, "c": 6.631}, "minus_measured": {"volume": 3.1, "a": 0.104, "c": 0.371}, "volume_above_measured_percent": 11.8}, {"method": "optB86b-vdW", "program": "VASP 6.6.1", "values": {"volume": 26.66, "a": 3.841, "c": 6.261}, "minus_measured": {"volume": 0.43, "a": 0.031, "c": 0.001}, "volume_above_measured_percent": 1.6}, {"method": "optB88-vdW", "program": "VASP 6.6.1", "values": {"volume": 26.86, "a": 3.856, "c": 6.257}, "minus_measured": {"volume": 0.63, "a": 0.046, "c": -0.003}, "volume_above_measured_percent": 2.4}, {"method": "PBE+D3", "program": "our DFT code", "values": {"volume": 26.45, "a": 3.82, "c": 6.279}, "minus_measured": {"volume": 0.22, "a": 0.01, "c": 0.019}, "volume_above_measured_percent": 0.8, "vCPU_hours": 0.019, "longest_run": "Our DFT code, PBE+D3 relaxation (3 atoms, 144 k-points, 7 steps): 4 s on 4 vCPUs (AMD EPYC)"}, {"method": "rev-vdW-DF2", "program": "VASP 6.6.1", "values": {"volume": 26.74, "a": 3.847, "c": 6.26}, "minus_measured": {"volume": 0.51, "a": 0.037, "c": 0.0}, "volume_above_measured_percent": 1.9}, {"method": "revPBE+D3", "program": "our DFT code", "values": {"volume": 25.89, "a": 3.805, "c": 6.193}, "minus_measured": {"volume": -0.34, "a": -0.005, "c": -0.067}, "volume_above_measured_percent": -1.3, "vCPU_hours": 0.019, "longest_run": "Our DFT code, revPBE+D3 relaxation (3 atoms, 144 k-points, 6 steps): 4 s on 4 vCPUs (AMD EPYC)"}, {"method": "rVV10", "program": "VASP 6.6.1", "values": {"volume": 27.02, "a": 3.875, "c": 6.234}, "minus_measured": {"volume": 0.79, "a": 0.065, "c": -0.026}, "volume_above_measured_percent": 3.0}, {"method": "vdW-DF-cx", "program": "VASP 6.6.1", "values": {"volume": 26.88, "a": 3.838, "c": 6.321}, "minus_measured": {"volume": 0.65, "a": 0.028, "c": 0.061}, "volume_above_measured_percent": 2.5}, {"method": "vdW-DF2", "program": "VASP 6.6.1", "values": {"volume": 28.83, "a": 3.954, "c": 6.388}, "minus_measured": {"volume": 2.6, "a": 0.144, "c": 0.128}, "volume_above_measured_percent": 9.9}, {"method": "vdW-DF3-opt2", "program": "VASP 6.6.1", "values": {"volume": 26.35, "a": 3.835, "c": 6.206}, "minus_measured": {"volume": 0.12, "a": 0.025, "c": -0.054}, "volume_above_measured_percent": 0.4}], "meta-GGAs": [{"method": "LAK", "program": "VASP 6.6.1", "values": {"volume": 27.2, "a": 3.867, "c": 6.302}, "minus_measured": {"volume": 0.97, "a": 0.057, "c": 0.042}, "volume_above_measured_percent": 3.7}, {"method": "MS2", "program": "VASP 6.6.1", "values": {"volume": 28.46, "a": 3.836, "c": 6.7}, "minus_measured": {"volume": 2.23, "a": 0.026, "c": 0.44}, "volume_above_measured_percent": 8.5}, {"method": "OFR2", "program": "VASP 6.6.1", "values": {"volume": 26.37, "a": 3.798, "c": 6.334}, "minus_measured": {"volume": 0.14, "a": -0.012, "c": 0.074}, "volume_above_measured_percent": 0.5}, {"method": "revTPSS", "program": "VASP 6.6.1", "caution": "Some of these results are doubtful; see the notes after them.", "values": {"volume": 33.93, "a": 3.852, "c": 7.923}, "minus_measured": {"volume": 7.7, "a": 0.042, "c": 1.663}, "volume_above_measured_percent": 29.3}, {"method": "r²SCAN", "program": "our DFT code", "values": {"volume": 27.98, "a": 3.852, "c": 6.532}, "minus_measured": {"volume": 1.75, "a": 0.042, "c": 0.272}, "volume_above_measured_percent": 6.7, "vCPU_hours": 0.027, "longest_run": "Our DFT code, r²SCAN relaxation (3 atoms, 576 k-points, 3 steps): 5 s on 4 vCPUs (AMD EPYC)"}, {"method": "r²SCAN", "program": "VASP 6.6.1", "values": {"volume": 27.84, "a": 3.845, "c": 6.526}, "minus_measured": {"volume": 1.61, "a": 0.035, "c": 0.266}, "volume_above_measured_percent": 6.1}, {"method": "r²SCAN", "program": "ABINIT 10.8.3", "values": {"volume": 28.0, "a": 3.852, "c": 6.537}, "minus_measured": {"volume": 1.77, "a": 0.042, "c": 0.277}, "volume_above_measured_percent": 6.7}, {"method": "r²SCAN+D3", "program": "our DFT code", "values": {"volume": 26.51, "a": 3.827, "c": 6.271}, "minus_measured": {"volume": 0.28, "a": 0.017, "c": 0.011}, "volume_above_measured_percent": 1.0, "vCPU_hours": 0.021, "longest_run": "Our DFT code, r²SCAN+D3 relaxation (3 atoms, 144 k-points, 6 steps): 4 s on 4 vCPUs (AMD EPYC)"}, {"method": "r²SCAN+D4", "program": "our DFT code", "values": {"volume": 26.93, "a": 3.836, "c": 6.342}, "minus_measured": {"volume": 0.7, "a": 0.026, "c": 0.082}, "volume_above_measured_percent": 2.7, "vCPU_hours": 0.019, "longest_run": "Our DFT code, r²SCAN+D4 relaxation (3 atoms, 144 k-points, 6 steps): 4 s on 4 vCPUs (AMD EPYC)"}, {"method": "r²SCAN+rVV10", "program": "our DFT code", "values": {"volume": 26.49, "a": 3.828, "c": 6.262}, "minus_measured": {"volume": 0.26, "a": 0.018, "c": 0.002}, "volume_above_measured_percent": 1.0, "vCPU_hours": 0.021, "longest_run": "Our DFT code, r²SCAN+rVV10 relaxation (3 atoms, 576 k-points, 3 steps): 5 s on 4 vCPUs (AMD EPYC)"}, {"method": "r²SCAN-L", "program": "VASP 6.6.1", "values": {"volume": 27.35, "a": 3.829, "c": 6.461}, "minus_measured": {"volume": 1.12, "a": 0.019, "c": 0.201}, "volume_above_measured_percent": 4.2}, {"method": "SCAN", "program": "VASP 6.6.1", "values": {"volume": 27.37, "a": 3.834, "c": 6.448}, "minus_measured": {"volume": 1.14, "a": 0.024, "c": 0.188}, "volume_above_measured_percent": 4.3}], "hybrid functionals": [{"method": "B3LYP", "program": "our DFT code", "caution": "Some of these results are doubtful; see the notes after them.", "values": {"volume": 46.98}, "minus_measured": {"volume": 20.75}, "volume_above_measured_percent": 79.1, "vCPU_hours": 0.28, "longest_run": "Our DFT code, B3LYP relaxation (3 atoms, 48 k-points, 22 steps): 41 s on 16 vCPUs (Intel Xeon)"}, {"method": "HSE06", "program": "our DFT code", "values": {"volume": 30.8, "a": 3.854, "c": 7.181}, "minus_measured": {"volume": 4.57, "a": 0.044, "c": 0.921}, "volume_above_measured_percent": 17.4, "vCPU_hours": 0.13, "longest_run": "Our DFT code, HSE06 relaxation (3 atoms, 48 k-points, 7 steps): 10 s on 16 vCPUs (AMD EPYC)"}, {"method": "HSE06", "program": "VASP 6.6.1", "values": {"volume": 30.88, "a": 3.853, "c": 7.207}, "minus_measured": {"volume": 4.65, "a": 0.043, "c": 0.947}, "volume_above_measured_percent": 17.7}, {"method": "HSE06+D3", "program": "our DFT code", "values": {"volume": 25.52, "a": 3.796, "c": 6.136}, "minus_measured": {"volume": -0.71, "a": -0.014, "c": -0.124}, "volume_above_measured_percent": -2.7, "vCPU_hours": 0.086, "longest_run": "Our DFT code, HSE06+D3 relaxation (3 atoms, 48 k-points, 7 steps): 8 s on 16 vCPUs (AMD EPYC)"}, {"method": "HSEsol", "program": "our DFT code", "values": {"volume": 27.78, "a": 3.82, "c": 6.596}, "minus_measured": {"volume": 1.55, "a": 0.01, "c": 0.336}, "volume_above_measured_percent": 5.9, "vCPU_hours": 0.16, "longest_run": "Our DFT code, HSEsol relaxation (3 atoms, 48 k-points, 8 steps): 20 s on 16 vCPUs (AMD EPYC)"}, {"method": "PBE0", "program": "our DFT code", "values": {"volume": 30.67, "a": 3.853, "c": 7.155}, "minus_measured": {"volume": 4.44, "a": 0.043, "c": 0.895}, "volume_above_measured_percent": 16.9, "vCPU_hours": 0.11, "longest_run": "Our DFT code, PBE0 relaxation (3 atoms, 48 k-points, 7 steps): 8 s on 16 vCPUs (AMD EPYC)"}, {"method": "r²SCAN0", "program": "our DFT code", "values": {"volume": 27.83, "a": 3.845, "c": 6.522}, "minus_measured": {"volume": 1.6, "a": 0.035, "c": 0.262}, "volume_above_measured_percent": 6.1, "vCPU_hours": 0.11, "longest_run": "Our DFT code, r²SCAN0 relaxation (3 atoms, 48 k-points, 5 steps): 12 s on 16 vCPUs (Intel Xeon)"}, {"method": "r²SCANh", "program": "our DFT code", "values": {"volume": 27.95, "a": 3.853, "c": 6.52}, "minus_measured": {"volume": 1.72, "a": 0.043, "c": 0.26}, "volume_above_measured_percent": 6.5, "vCPU_hours": 0.083, "longest_run": "Our DFT code, r²SCANh single point with band energies (3 atoms, 75 k-points, bands at 1 k-point): 8 s on 16 vCPUs (AMD EPYC)"}]}, "without_a_value": [{"methods": ["AM05 in VASP"], "why": "It gave no result. The electrons did not reach self-consistency."}], "notes_on_the_results": {"notes_on_several_methods": [{"methods": ["BLYP", "revPBE", "revTPSS", "B3LYP"], "note": "Its relaxation moved far from the starting structure, so its bonding may differ from the real crystal's."}, {"methods": ["BLYP", "revPBE", "RPBE", "revTPSS", "B3LYP"], "note": "Its layers, chains or molecules are all but unbound in this functional, so its volume probably depends on where the relaxation stopped."}]}}